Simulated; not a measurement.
{"formula": "HgGa2S4", "space_group": "I-4", "property": "cell", "units": {"volume": "Å³ per atom", "a": "Å", "c": "Å"}, "notes": ["The measured volume is a single paper's, mostly at room temperature, and other papers' can differ from it by 1 or 2%.", "A calculated cell leaves out zero-point and thermal expansion, unless its method names them.", "The starting structure is a measured one from the Crystallography Open Database, with 7 atoms in the primitive cell.", "A method without structure_from relaxed the crystal itself. Its time sums all of its runs on this crystal, with any search of magnetic orders. A method with structure_from starts from that ground state, whose runs its time leaves out, and so does one with relaxed_again_from, which then relaxes the crystal by its own method. Runs on elements and free atoms, which many crystals share, are mostly left out too. Machines differ, so like runs' times can differ severalfold. K-points are counted before symmetry."], "measured": [{"quantity": "volume", "value": 22.21, "conditions": "at an unlisted temperature", "source": "Schwer and Krämer, Zeitschrift für Kristallographie 190, 103, 1990; COD 8104319"}, {"quantity": "a", "value": 5.511, "conditions": "at an unlisted temperature", "source": "Schwer and Krämer, Zeitschrift für Kristallographie 190, 103, 1990; COD 8104319"}, {"quantity": "c", "value": 10.239, "conditions": "at an unlisted temperature", "source": "Schwer and Krämer, Zeitschrift für Kristallographie 190, 103, 1990; COD 8104319"}], "calculated": {"the local density approximation": [{"method": "LDA", "program": "our DFT code", "values": {"volume": 21.36, "a": 5.429, "c": 10.145}, "minus_measured": {"volume": -0.85, "a": -0.082, "c": -0.094}, "volume_above_measured_percent": -3.8, "vCPU_hours": 0.044, "longest_run": "Our DFT code, LDA relaxation (7 atoms, 4×4×4 k-mesh, 6 steps): 11 s on 4 vCPUs (AMD EPYC)"}], "GGAs": [{"method": "AM05", "program": "VASP 6.6.1", "values": {"volume": 22.71, "a": 5.557, "c": 10.297}, "minus_measured": {"volume": 0.5, "a": 0.046, "c": 0.058}, "volume_above_measured_percent": 2.2}, {"method": "BLYP", "program": "our DFT code", "values": {"volume": 25.45, "a": 5.791, "c": 10.627}, "minus_measured": {"volume": 3.24, "a": 0.28, "c": 0.388}, "volume_above_measured_percent": 14.6, "vCPU_hours": 0.043, "longest_run": "Our DFT code, BLYP single point with band energies (7 atoms, 4×4×4 k-mesh, bands at 62 k-points): 13 s on 4 vCPUs (AMD EPYC)"}, {"method": "PBE", "program": "VASP 6.6.1", "values": {"volume": 23.73, "a": 5.646, "c": 10.419}, "minus_measured": {"volume": 1.52, "a": 0.135, "c": 0.18}, "volume_above_measured_percent": 6.8}, {"method": "PBE", "program": "our DFT code", "values": {"volume": 23.7, "a": 5.645, "c": 10.41}, "minus_measured": {"volume": 1.49, "a": 0.134, "c": 0.171}, "volume_above_measured_percent": 6.7, "vCPU_hours": 0.037, "longest_run": "Our DFT code, PBE single point with band energies (7 atoms, 4×4×4 k-mesh, bands at 80 k-points): 8 s on 4 vCPUs (AMD EPYC)"}, {"method": "PBEsol", "program": "our DFT code", "values": {"volume": 22.22, "a": 5.512, "c": 10.238}, "minus_measured": {"volume": 0.01, "a": 0.001, "c": -0.001}, "volume_above_measured_percent": 0.0, "vCPU_hours": 0.043, "longest_run": "Our DFT code, PBEsol relaxation (7 atoms, 4×4×4 k-mesh, 6 steps): 13 s on 4 vCPUs (AMD EPYC)"}, {"method": "PBEsol", "program": "VASP 6.6.1", "values": {"volume": 22.23, "a": 5.515, "c": 10.233}, "minus_measured": {"volume": 0.02, "a": 0.004, "c": -0.006}, "volume_above_measured_percent": 0.1}, {"method": "revPBE", "program": "our DFT code", "values": {"volume": 24.63, "a": 5.726, "c": 10.517}, "minus_measured": {"volume": 2.42, "a": 0.215, "c": 0.278}, "volume_above_measured_percent": 10.9, "vCPU_hours": 0.044, "longest_run": "Our DFT code, revPBE relaxation (7 atoms, 4×4×4 k-mesh, 6 steps): 13 s on 4 vCPUs (AMD EPYC)"}, {"method": "RPBE", "program": "our DFT code", "values": {"volume": 24.96, "a": 5.753, "c": 10.557}, "minus_measured": {"volume": 2.75, "a": 0.242, "c": 0.318}, "volume_above_measured_percent": 12.4, "vCPU_hours": 0.043, "longest_run": "Our DFT code, RPBE relaxation (7 atoms, 4×4×4 k-mesh, 6 steps): 12 s on 4 vCPUs (AMD EPYC)"}], "GGAs with dispersion forces": [{"method": "BEEF-vdW", "program": "VASP 6.6.1", "values": {"volume": 24.11, "a": 5.688, "c": 10.433}, "minus_measured": {"volume": 1.9, "a": 0.177, "c": 0.194}, "volume_above_measured_percent": 8.6}, {"method": "optB86b-vdW", "program": "VASP 6.6.1", "values": {"volume": 22.62, "a": 5.55, "c": 10.282}, "minus_measured": {"volume": 0.41, "a": 0.039, "c": 0.043}, "volume_above_measured_percent": 1.8}, {"method": "optB88-vdW", "program": "VASP 6.6.1", "values": {"volume": 23.07, "a": 5.589, "c": 10.342}, "minus_measured": {"volume": 0.86, "a": 0.078, "c": 0.103}, "volume_above_measured_percent": 3.9}, {"method": "PBE+D3", "program": "our DFT code", "values": {"volume": 22.38, "a": 5.525, "c": 10.263}, "minus_measured": {"volume": 0.17, "a": 0.014, "c": 0.024}, "volume_above_measured_percent": 0.7, "vCPU_hours": 0.047, "longest_run": "Our DFT code, PBE+D3 single point with band energies (7 atoms, 4×4×4 k-mesh, bands at 80 k-points): 13 s on 4 vCPUs (AMD EPYC)"}, {"method": "rev-vdW-DF2", "program": "VASP 6.6.1", "values": {"volume": 22.73, "a": 5.558, "c": 10.301}, "minus_measured": {"volume": 0.52, "a": 0.047, "c": 0.062}, "volume_above_measured_percent": 2.3}, {"method": "revPBE+D3", "program": "our DFT code", "values": {"volume": 21.88, "a": 5.481, "c": 10.199}, "minus_measured": {"volume": -0.33, "a": -0.03, "c": -0.04}, "volume_above_measured_percent": -1.5, "vCPU_hours": 0.042, "longest_run": "Our DFT code, revPBE+D3 single point with band energies (7 atoms, 75 k-points, bands at 80 k-points): 13 s on 4 vCPUs (AMD EPYC)"}, {"method": "rVV10", "program": "VASP 6.6.1", "values": {"volume": 23.35, "a": 5.613, "c": 10.377}, "minus_measured": {"volume": 1.14, "a": 0.102, "c": 0.138}, "volume_above_measured_percent": 5.1}, {"method": "vdW-DF-cx", "program": "VASP 6.6.1", "values": {"volume": 22.24, "a": 5.517, "c": 10.231}, "minus_measured": {"volume": 0.03, "a": 0.006, "c": -0.008}, "volume_above_measured_percent": 0.1}, {"method": "vdW-DF2", "program": "VASP 6.6.1", "values": {"volume": 25.31, "a": 5.783, "c": 10.595}, "minus_measured": {"volume": 3.1, "a": 0.272, "c": 0.356}, "volume_above_measured_percent": 13.9}, {"method": "vdW-DF3-opt2", "program": "VASP 6.6.1", "values": {"volume": 22.55, "a": 5.541, "c": 10.28}, "minus_measured": {"volume": 0.34, "a": 0.03, "c": 0.041}, "volume_above_measured_percent": 1.5}], "meta-GGAs": [{"method": "LAK", "program": "VASP 6.6.1", "values": {"volume": 23.84, "a": 5.668, "c": 10.387}, "minus_measured": {"volume": 1.63, "a": 0.157, "c": 0.148}, "volume_above_measured_percent": 7.3}, {"method": "MS2", "program": "VASP 6.6.1", "values": {"volume": 22.88, "a": 5.586, "c": 10.262}, "minus_measured": {"volume": 0.67, "a": 0.075, "c": 0.023}, "volume_above_measured_percent": 3.0}, {"method": "OFR2", "program": "VASP 6.6.1", "values": {"volume": 22.37, "a": 5.535, "c": 10.221}, "minus_measured": {"volume": 0.16, "a": 0.024, "c": -0.018}, "volume_above_measured_percent": 0.7}, {"method": "revTPSS", "program": "VASP 6.6.1", "values": {"volume": 22.95, "a": 5.598, "c": 10.252}, "minus_measured": {"volume": 0.74, "a": 0.087, "c": 0.013}, "volume_above_measured_percent": 3.3}, {"method": "r²SCAN", "program": "our DFT code", "values": {"volume": 22.89, "a": 5.588, "c": 10.26}, "minus_measured": {"volume": 0.68, "a": 0.077, "c": 0.021}, "volume_above_measured_percent": 3.0, "vCPU_hours": 0.056, "longest_run": "Our DFT code, r²SCAN relaxation (7 atoms, 4×4×4 k-mesh, 4 steps): 11 s on 4 vCPUs (AMD EPYC)"}, {"method": "r²SCAN", "program": "VASP 6.6.1", "values": {"volume": 22.87, "a": 5.585, "c": 10.266}, "minus_measured": {"volume": 0.66, "a": 0.074, "c": 0.027}, "volume_above_measured_percent": 3.0}, {"method": "r²SCAN", "program": "ABINIT 10.8.3", "values": {"volume": 22.91, "a": 5.59, "c": 10.262}, "minus_measured": {"volume": 0.7, "a": 0.079, "c": 0.023}, "volume_above_measured_percent": 3.1}, {"method": "r²SCAN+D3", "program": "our DFT code", "values": {"volume": 22.39, "a": 5.547, "c": 10.188}, "minus_measured": {"volume": 0.18, "a": 0.036, "c": -0.051}, "volume_above_measured_percent": 0.8, "vCPU_hours": 0.049, "longest_run": "Our DFT code, r²SCAN+D3 single point with band energies (7 atoms, 4×4×4 k-mesh, bands at 80 k-points): 15 s on 4 vCPUs (AMD EPYC)"}, {"method": "r²SCAN+D4", "program": "our DFT code", "values": {"volume": 22.47, "a": 5.553, "c": 10.199}, "minus_measured": {"volume": 0.26, "a": 0.042, "c": -0.04}, "volume_above_measured_percent": 1.1, "vCPU_hours": 0.052, "longest_run": "Our DFT code, r²SCAN+D4 single point with band energies (7 atoms, 4×4×4 k-mesh, bands at 80 k-points): 15 s on 4 vCPUs (AMD EPYC)"}, {"method": "r²SCAN+rVV10", "program": "our DFT code", "values": {"volume": 22.38, "a": 5.544, "c": 10.194}, "minus_measured": {"volume": 0.17, "a": 0.033, "c": -0.045}, "volume_above_measured_percent": 0.7, "vCPU_hours": 0.048, "longest_run": "Our DFT code, r²SCAN+rVV10 single point with band energies (7 atoms, 4×4×4 k-mesh, bands at 80 k-points): 10 s on 4 vCPUs (AMD EPYC)"}, {"method": "r²SCAN-L", "program": "VASP 6.6.1", "values": {"volume": 23.07, "a": 5.613, "c": 10.252}, "minus_measured": {"volume": 0.86, "a": 0.102, "c": 0.013}, "volume_above_measured_percent": 3.9}, {"method": "SCAN", "program": "VASP 6.6.1", "values": {"volume": 22.65, "a": 5.554, "c": 10.279}, "minus_measured": {"volume": 0.44, "a": 0.043, "c": 0.04}, "volume_above_measured_percent": 2.0}], "hybrid functionals": [{"method": "B3LYP", "program": "our DFT code", "values": {"volume": 24.44, "a": 5.711, "c": 10.488}, "minus_measured": {"volume": 2.23, "a": 0.2, "c": 0.249}, "volume_above_measured_percent": 10.0, "vCPU_hours": 0.3, "longest_run": "Our DFT code, B3LYP relaxation (7 atoms, 32 k-points, 6 steps): 25 s on 16 vCPUs (AMD EPYC)"}, {"method": "HSE06", "program": "our DFT code", "values": {"volume": 23.1, "a": 5.597, "c": 10.325}, "minus_measured": {"volume": 0.89, "a": 0.086, "c": 0.086}, "volume_above_measured_percent": 4.0, "vCPU_hours": 0.31, "longest_run": "Our DFT code, HSE06 relaxation (7 atoms, 32 k-points, 5 steps): 30 s on 16 vCPUs (AMD EPYC)"}, {"method": "HSE06", "program": "VASP 6.6.1", "values": {"volume": 23.12, "a": 5.597, "c": 10.333}, "minus_measured": {"volume": 0.91, "a": 0.086, "c": 0.094}, "volume_above_measured_percent": 4.1}, {"method": "HSE06+D3", "program": "our DFT code", "values": {"volume": 21.79, "a": 5.479, "c": 10.162}, "minus_measured": {"volume": -0.42, "a": -0.032, "c": -0.077}, "volume_above_measured_percent": -1.9, "vCPU_hours": 0.2, "longest_run": "Our DFT code, r²SCAN+rVV10 single point with band energies (7 atoms, 75 k-points, bands at 80 k-points): 23 s on 4 vCPUs (AMD EPYC)"}, {"method": "HSEsol", "program": "our DFT code", "values": {"volume": 22.15, "a": 5.517, "c": 10.189}, "minus_measured": {"volume": -0.06, "a": 0.006, "c": -0.05}, "volume_above_measured_percent": -0.3, "vCPU_hours": 0.38, "longest_run": "Our DFT code, HSEsol relaxation (7 atoms, 32 k-points, 4 steps): 48 s on 16 vCPUs (AMD EPYC)"}, {"method": "PBE0", "program": "our DFT code", "values": {"volume": 23.03, "a": 5.592, "c": 10.311}, "minus_measured": {"volume": 0.82, "a": 0.081, "c": 0.072}, "volume_above_measured_percent": 3.7, "vCPU_hours": 0.29, "longest_run": "Our DFT code, PBE0 single point with band energies (7 atoms, 4×4×4 k-mesh, bands at 1 k-point): 25 s on 16 vCPUs (AMD EPYC)"}, {"method": "r²SCAN0", "program": "our DFT code", "values": {"volume": 22.64, "a": 5.567, "c": 10.224}, "minus_measured": {"volume": 0.43, "a": 0.056, "c": -0.015}, "volume_above_measured_percent": 1.9, "vCPU_hours": 0.31, "longest_run": "Our DFT code, r²SCAN0 relaxation (7 atoms, 32 k-points, 5 steps): 25 s on 16 vCPUs (AMD EPYC)"}, {"method": "r²SCANh", "program": "our DFT code", "values": {"volume": 22.8, "a": 5.579, "c": 10.255}, "minus_measured": {"volume": 0.59, "a": 0.068, "c": 0.016}, "volume_above_measured_percent": 2.7, "vCPU_hours": 0.24, "longest_run": "Our DFT code, r²SCAN single point with band energies (7 atoms, 4×4×4 k-mesh, bands at 80 k-points): 22 s on 4 vCPUs (AMD EPYC)"}]}}